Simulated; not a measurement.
{"formula": "TbO2", "space_group": "Fm-3m", "property": "formation and cohesive energy", "units": {"formation energy": "eV per atom", "cohesive energy": "eV per atom"}, "notes": ["A measured enthalpy of formation is usually for about 298 K, and from the elements in their standard states. It includes zero-point motion and the heat that the compound and its elements take up from 0 K, which a calculated formation energy leaves out.", "The starting structure is a calculated one from the Materials Project, with 3 atoms in the primitive cell.", "Its ground states have the 4f electrons of Tb in the valence, without multiplets, so a moment is a spin moment alone.", "The ground states with a U are in r²SCAN+U (U = 5 eV on Tb), LDA+U (U = 5 eV on Tb), PBE+U (U = 5 eV on Tb) and PBEsol+U (U = 5 eV on Tb).", "Each ground state has the lowest of a few collinear magnetic orders, which needn't be the real crystal's.", "A method without structure_from relaxed the crystal itself. Its time sums all of its runs on this crystal, with any search of magnetic orders. A method with structure_from starts from that ground state, whose runs its time leaves out, and so does one with relaxed_again_from, which then relaxes the crystal by its own method. Runs on elements and free atoms, which many crystals share, are mostly left out too. Machines differ, so like runs' times can differ severalfold. K-points are counted before symmetry."], "measured": [{"quantity": "enthalpy of formation", "value": -3.356, "conditions": "extrapolated from oxides with less oxygen, by solution calorimetry, taken here to be of the form with space group Fm-3m", "source": "quoted by Gompa et al., Dalton Transactions, 2020"}, {"quantity": "cohesive energy", "value": 6.42, "conditions": "as an enthalpy, which we made from the first enthalpy of formation above and the elements' measured enthalpies of atomisation at 298 K", "source": "for the elements, Li, A Compendium of Geochemistry, 2000, Table I-2, mostly from the NBS tables of 1982; Cox et al., CODATA Key Values for Thermodynamics, 1989", "remark": "Vibrations, and the free atoms' spin–orbit coupling, usually put such a value below the cohesive energy that is calculated without them, most of all with light or with heavy elements."}], "calculated": {"the local density approximation": [{"method": "LDA", "program": "dft", "notes": ["Its PAW files were made for PBE, and in tests two programs' LDA formation energies typically differed by 0.01 eV per atom, and by 0.02 in oxides."], "values": {"formation energy": -3.499}, "minus_measured": {"formation energy": -0.143}, "magnetic_order": "antiferromagnetic", "vCPU_hours": 0.15, "longest_run": "LDA relaxation (6 atoms, 256 k-points, spin-polarised, 5 steps): 26 s on 4 vCPUs (Intel Xeon)"}], "GGAs": [{"method": "BLYP", "program": "dft", "values": {"formation energy": -3.139}, "minus_measured": {"formation energy": 0.217}, "magnetic_order": "antiferromagnetic", "vCPU_hours": 0.17, "longest_run": "BLYP relaxation (6 atoms, 512 k-points, spin-polarised, 6 steps): 24 s on 4 vCPUs (AMD EPYC)"}, {"method": "PBE", "program": "dft", "values": {"formation energy": -3.052}, "minus_measured": {"formation energy": 0.304}, "magnetic_order": "antiferromagnetic", "vCPU_hours": 0.18, "longest_run": "PBE relaxation (6 atoms, 500 k-points, spin-polarised, 5 steps): 25 s on 4 vCPUs (Intel Xeon)"}, {"method": "PBEsol", "program": "dft", "values": {"formation energy": -3.201}, "minus_measured": {"formation energy": 0.155}, "magnetic_order": "antiferromagnetic", "vCPU_hours": 0.15, "longest_run": "PBEsol relaxation (6 atoms, 500 k-points, spin-polarised, 5 steps): 26 s on 4 vCPUs (Intel Xeon)"}, {"method": "revPBE", "program": "dft", "values": {"formation energy": -2.861}, "minus_measured": {"formation energy": 0.495}, "magnetic_order": "antiferromagnetic", "vCPU_hours": 0.15, "longest_run": "revPBE relaxation (6 atoms, 500 k-points, spin-polarised, 5 steps): 25 s on 4 vCPUs (Intel Xeon)"}, {"method": "RPBE", "program": "dft", "values": {"formation energy": -2.837}, "minus_measured": {"formation energy": 0.519}, "magnetic_order": "antiferromagnetic", "vCPU_hours": 0.18, "longest_run": "RPBE relaxation (6 atoms, 500 k-points, spin-polarised, 7 steps): 41 s on 4 vCPUs (Intel Xeon)"}], "meta-GGAs": [{"method": "r²SCAN", "program": "dft", "values": {"formation energy": -3.382}, "minus_measured": {"formation energy": -0.026}, "magnetic_order": "antiferromagnetic", "vCPU_hours": 0.2, "longest_run": "r²SCAN relaxation (3 atoms, 432 k-points, spin-polarised, 8 steps): 23 s on 4 vCPUs (Intel Xeon)"}, {"method": "r²SCAN+rVV10", "program": "dft", "values": {"formation energy": -3.468}, "minus_measured": {"formation energy": -0.112}, "magnetic_order": "antiferromagnetic", "vCPU_hours": 0.24, "longest_run": "r²SCAN+rVV10 relaxation (3 atoms, 432 k-points, spin-polarised, 8 steps): 34 s on 4 vCPUs (Intel Xeon)"}], "functionals with a Hubbard U": [{"method": "LDA+U", "program": "dft", "values": {"formation energy": -3.126}, "minus_measured": {"formation energy": 0.23}, "magnetic_order": "antiferromagnetic", "vCPU_hours": 0.36, "longest_run": "LDA+U relaxation (3 atoms, 18×18×18 k-mesh, spin-polarised, 8 steps): 80 s on 4 vCPUs (Intel Xeon)"}, {"method": "PBE+U", "program": "dft", "values": {"formation energy": -2.645}, "minus_measured": {"formation energy": 0.711}, "magnetic_order": "antiferromagnetic", "vCPU_hours": 0.47, "longest_run": "PBE+U relaxation (3 atoms, 17×17×17 k-mesh, spin-polarised, 3 steps): 29 s on 4 vCPUs (Intel Xeon)", "notes_on_the_results": {"notes": ["By its 4f occupations, its ground state is partly or mostly Tb³⁺ with holes in the O bands, and not the Tb⁴⁺ that the formula implies."]}}, {"method": "PBEsol+U", "program": "dft", "values": {"formation energy": -2.79}, "minus_measured": {"formation energy": 0.566}, "magnetic_order": "antiferromagnetic", "vCPU_hours": 0.49, "longest_run": "PBEsol+U relaxation (6 atoms, 500 k-points, spin-polarised, 6 steps): 46 s on 4 vCPUs (Intel Xeon)", "notes_on_the_results": {"notes": ["By its 4f occupations, its ground state is partly or mostly Tb³⁺ with holes in the O bands, and not the Tb⁴⁺ that the formula implies."]}}, {"method": "r²SCAN+U", "program": "dft", "values": {"formation energy": -2.954}, "minus_measured": {"formation energy": 0.402}, "magnetic_order": "antiferromagnetic", "vCPU_hours": 0.36, "longest_run": "r²SCAN+U relaxation (3 atoms, 1,024 k-points, spin-polarised, 8 steps): 43 s on 4 vCPUs (Intel Xeon)"}], "hybrid functionals": [{"method": "r²SCAN0", "program": "dft", "values": {"formation energy": -3.245}, "minus_measured": {"formation energy": 0.111}, "magnetic_order": "ferromagnetic, undecided", "vCPU_hours": 1.0, "longest_run": "r²SCAN0 relaxation (6 atoms, 64 k-points, spin-polarised, 5 steps): 63 s on 16 vCPUs (AMD EPYC)", "notes_on_the_results": {"notes": ["Its formation energy is from hcp Tb (space group P6_3/mmc, ferromagnetic in the lowest state that our search found in r²SCAN0) and O₂ molecules.", "Its ground state has parallel spins. With opposed ones, which lie within 1 meV per Tb, its gap is about 0.5 eV wider."]}}, {"method": "r²SCANh", "program": "dft", "values": {"formation energy": -3.297}, "minus_measured": {"formation energy": 0.059}, "magnetic_order": "antiferromagnetic", "vCPU_hours": 1.2, "longest_run": "r²SCANh relaxation (6 atoms, 64 k-points, spin-polarised, 4 steps): 63 s on 16 vCPUs (Intel Xeon)", "notes_on_the_results": {"notes": ["Its formation energy is from hcp Tb (space group P6_3/mmc, ferromagnetic in the lowest state that our search found in r²SCANh) and O₂ molecules."]}}]}, "without_a_value": [{"methods": ["HSE06"], "why": "It ran, and gave no value of this that we count. Its report says: Elemental Tb couldn't be calculated in HSE06, so there is no formation energy."}, {"methods": ["HSEsol"], "why": "It ran, and gave no value of this that we count. Its report says: Elemental Tb couldn't be calculated in HSEsol, so there is no formation energy."}, {"methods": ["PBE0"], "why": "It ran, and gave no value of this that we count. Its report says: Elemental Tb couldn't be calculated in PBE0, so there is no formation energy."}, {"methods": ["B3LYP"], "why": "It ran, and gave no value of this that we count. Its report says: Elemental Tb couldn't be calculated in B3LYP, so there is no formation energy."}]}